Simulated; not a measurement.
{"formula": "Mg2Ge", "space_group": "Fm-3m", "property": "permittivity and refractive index", "units": {}, "notes": ["A static permittivity can change greatly with temperature where a phonon is soft.", "The starting structure is a measured one from the Crystallography Open Database, with 3 atoms in the primitive cell.", "A method without structure_from relaxed the crystal itself. Its time sums all of its runs on this crystal, with any search of magnetic orders. A method with structure_from starts from that ground state, whose runs its time leaves out, and so does one with relaxed_again_from, which then relaxes the crystal by its own method. Runs on elements and free atoms, which many crystals share, are mostly left out too. Machines differ, so like runs' times can differ severalfold. K-points are counted before symmetry."], "caution": "Some of these results are doubtful; see the notes after them.", "measured": [{"quantity": "static permittivity", "value": 21.7, "source": "quoted by Shaposhnikov et al., Journal of the Belarusian State University. Physics, 2017"}], "calculated": {"GGAs": [{"method": "BLYP", "program": "our DFT code", "structure_from": "BLYP", "calculation": "the dielectric response", "caution": "Some of these results are doubtful; see the notes after them.", "values": {"static permittivity": 27.4}, "minus_measured": {"static permittivity": 5.7}, "vCPU_hours": 0.068, "longest_run": "Our DFT code, BLYP DFPT Γ-point phonons, permittivity and Born charges with their ground state (3 atoms, 7×7×7 k-mesh, 10×10×10 non-uniform k-mesh for the field's response in a reduced basis): 61 s on 4 vCPUs (Intel Xeon)", "notes_on_the_results": {"notes": ["In BLYP, whose gaps are usually too narrow, the least direct gap is only 0.89 eV, so the index and the figures that follow from it may be too large."]}}, {"method": "PBE", "program": "our DFT code", "structure_from": "PBE", "calculation": "the dielectric response", "caution": "Some of these results are doubtful; see the notes after them.", "values": {"static permittivity": 24.9}, "minus_measured": {"static permittivity": 3.2}, "vCPU_hours": 0.023, "longest_run": "Our DFT code, PBE DFPT Γ-point phonons, permittivity and Born charges with their ground state (3 atoms, 7×7×7 k-mesh, 10×10×10 non-uniform k-mesh for the field's response in a reduced basis): 21 s on 4 vCPUs (Intel Xeon)", "notes_on_the_results": {"notes": ["In PBE, whose gaps are usually too narrow, the least direct gap is only 0.95 eV, so the index and the figures that follow from it may be too large."]}}, {"method": "revPBE", "program": "our DFT code", "structure_from": "revPBE", "calculation": "the dielectric response", "caution": "Some of these results are doubtful; see the notes after them.", "values": {"static permittivity": 25.3}, "minus_measured": {"static permittivity": 3.6}, "vCPU_hours": 0.14, "longest_run": "Our DFT code, revPBE DFPT Γ-point phonons, permittivity and Born charges with their ground state (3 atoms, 7×7×7 k-mesh, 10×10×10 non-uniform k-mesh for the field's response in a reduced basis): 2.0 min on 4 vCPUs (Intel Xeon)", "notes_on_the_results": {"notes": ["In revPBE, whose gaps are usually too narrow, the least direct gap is only 0.90 eV, so the index and the figures that follow from it may be too large."]}}, {"method": "RPBE", "program": "our DFT code", "structure_from": "RPBE", "calculation": "the dielectric response", "caution": "Some of these results are doubtful; see the notes after them.", "values": {"static permittivity": 25.5}, "minus_measured": {"static permittivity": 3.8}, "vCPU_hours": 0.062, "longest_run": "Our DFT code, RPBE DFPT Γ-point phonons, permittivity and Born charges with their ground state (3 atoms, 7×7×7 k-mesh, 10×10×10 non-uniform k-mesh for the field's response in a reduced basis): 56 s on 4 vCPUs (Intel Xeon)", "notes_on_the_results": {"notes": ["In RPBE, whose gaps are usually too narrow, the least direct gap is only 0.89 eV, so the index and the figures that follow from it may be too large."]}}], "GGAs with dispersion forces": [{"method": "PBE+D3", "program": "our DFT code", "structure_from": "PBE+D3", "calculation": "the dielectric response", "caution": "Some of these results are doubtful; see the notes after them.", "values": {"static permittivity": 22.4}, "minus_measured": {"static permittivity": 0.7}, "vCPU_hours": 0.022, "longest_run": "Our DFT code, PBE+D3 DFPT Γ-point phonons, permittivity and Born charges with their ground state (3 atoms, 7×7×7 k-mesh, 10×10×10 non-uniform k-mesh for the field's response in a reduced basis): 20 s on 4 vCPUs (Intel Xeon)", "notes_on_the_results": {"notes": ["In PBE+D3, whose gaps are usually too narrow, the least direct gap is only 1.21 eV, so the index and the figures that follow from it may be too large."]}}, {"method": "revPBE+D3", "program": "our DFT code", "structure_from": "revPBE+D3", "calculation": "the dielectric response", "caution": "Some of these results are doubtful; see the notes after them.", "values": {"static permittivity": 20.9}, "minus_measured": {"static permittivity": -0.8}, "vCPU_hours": 0.032, "longest_run": "Our DFT code, revPBE+D3 DFPT Γ-point phonons, permittivity and Born charges with their ground state (3 atoms, 7×7×7 k-mesh, 10×10×10 non-uniform k-mesh for the field's response in a reduced basis): 29 s on 4 vCPUs (Intel Xeon)", "notes_on_the_results": {"notes": ["In revPBE+D3, whose gaps are usually too narrow, the least direct gap is only 1.39 eV, so the index and the figures that follow from it may be too large."]}}], "meta-GGAs": [{"method": "r²SCAN", "program": "our DFT code", "structure_from": "r²SCAN", "calculation": "the dielectric response", "values": {"static permittivity": 19.6}, "minus_measured": {"static permittivity": -2.1}, "vCPU_hours": 0.048, "longest_run": "Our DFT code, r²SCAN DFPT Γ-point phonons, permittivity and Born charges with their ground state (3 atoms, 6×6×6 k-mesh, 8×8×8 non-uniform k-mesh for the field's response in a reduced basis): 43 s on 4 vCPUs (Intel Xeon)"}, {"method": "r²SCAN", "program": "VASP 6.6.1", "structure_from": "r²SCAN", "calculation": "the dielectric response", "notes": ["VASP calculated the response to a field from finite fields, and the vibrations at Γ from displacements in r²SCAN, for the crystal as our DFT code relaxed it."], "values": {"static permittivity": 19.1}, "minus_measured": {"static permittivity": -2.6}}, {"method": "r²SCAN+D3", "program": "our DFT code", "structure_from": "r²SCAN+D3", "calculation": "the dielectric response", "caution": "Some of these results are doubtful; see the notes after them.", "values": {"static permittivity": 18.9}, "minus_measured": {"static permittivity": -2.8}, "vCPU_hours": 0.08, "longest_run": "Our DFT code, r²SCAN+D3 DFPT Γ-point phonons, permittivity and Born charges with their ground state (3 atoms, 6×6×6 k-mesh, 8×8×8 k-mesh for the field's response in a reduced basis): 72 s on 4 vCPUs (Intel Xeon)"}, {"method": "r²SCAN+D4", "program": "our DFT code", "structure_from": "r²SCAN+D4", "calculation": "the dielectric response", "values": {"static permittivity": 19.3}, "minus_measured": {"static permittivity": -2.4}, "vCPU_hours": 0.04, "longest_run": "Our DFT code, r²SCAN DFPT permittivity and Born charges with their ground state (3 atoms, 6×6×6 k-mesh, 8×8×8 k-mesh for the field's response in a reduced basis): 30 s on 4 vCPUs (Intel Xeon)"}, {"method": "r²SCAN+rVV10", "program": "our DFT code", "structure_from": "r²SCAN+rVV10", "calculation": "the dielectric response", "values": {"static permittivity": 19.3}, "minus_measured": {"static permittivity": -2.4}, "vCPU_hours": 0.06, "longest_run": "Our DFT code, r²SCAN DFPT permittivity and Born charges with their ground state (3 atoms, 6×6×6 k-mesh, 8×8×8 k-mesh for the field's response in a reduced basis): 40 s on 4 vCPUs (Intel Xeon)"}], "hybrid functionals": [{"method": "HSE06", "program": "our DFT code", "structure_from": "HSE06", "calculation": "the dielectric response", "values": {"static permittivity": 20.8}, "minus_measured": {"static permittivity": -0.9}, "vCPU_hours": 1.9, "longest_run": "Our DFT code, HSE06 DFPT Γ-point phonons with their ground state (3 atoms, 6×6×6 k-mesh): 4.7 min on 16 vCPUs (Intel Xeon)"}, {"method": "HSE06+D3", "program": "our DFT code", "structure_from": "HSE06+D3", "calculation": "the dielectric response", "values": {"static permittivity": 18.6}, "minus_measured": {"static permittivity": -3.1}, "vCPU_hours": 0.74, "longest_run": "Our DFT code, HSE06 DFPT permittivity and Born charges with their ground state (3 atoms, 4×4×4 k-mesh, 8×8×8 k-mesh for the field's response in a reduced basis, 3×3×3 k-mesh for the exact exchange in that response): 2.1 min on 16 vCPUs (Intel Xeon)"}, {"method": "HSEsol", "program": "our DFT code", "structure_from": "HSEsol", "calculation": "the dielectric response", "values": {"static permittivity": 20.3}, "minus_measured": {"static permittivity": -1.4}, "vCPU_hours": 0.71, "longest_run": "Our DFT code, HSEsol DFPT permittivity and Born charges with their ground state (3 atoms, 4×4×4 k-mesh, 6×6×6 non-uniform k-mesh for the field's response in a reduced basis, 3×3×3 k-mesh for the exact exchange in that response): 2.0 min on 16 vCPUs (Intel Xeon)"}]}, "without_a_value": [{"methods": ["the dielectric response, on PBE0 in our DFT code", "the dielectric response, on B3LYP in our DFT code", "the dielectric response, on r²SCANh in our DFT code", "the dielectric response, on r²SCAN0 in our DFT code"], "why": "It ran, and gave no value of this that we count. Its report says: This tool's values are printed only as calculated, and are too unsure to count as results. The response to a field didn't converge with the k-points of our usual mesh, nor with those of a finer one."}, {"methods": ["the dielectric response, on LDA in our DFT code"], "why": "It ran, and gave no value of this that we count. Its report says: This tool's values are printed only as calculated, and are too unsure to count as results. In LDA the gap is only 0.09 eV, which is under the limit that we set for relying on the response to a field."}, {"methods": ["the dielectric response, on PBEsol in our DFT code"], "why": "It ran, and gave no value of this that we count. Its report says: This tool's values are printed only as calculated, and are too unsure to count as results. In PBEsol the gap is only 0.08 eV, which is under the limit that we set for relying on the response to a field."}], "notes_on_the_results": {"notes_on_several_methods": [{"methods": ["BLYP", "PBE", "revPBE", "RPBE", "PBE+D3", "revPBE+D3", "r²SCAN in our DFT code, on the structure from r²SCAN", "r²SCAN+D3"], "note": "The k-mesh may be coarse for the vibrations. It wasn't refined further, since a small error in their forces would change the static permittivity by under 4%."}]}}